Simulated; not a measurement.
{"formula": "NaCeP2Se6", "space_group": "P2_1/c", "property": "cell", "units": {"volume": "Å³ per atom", "a": "Å", "b": "Å", "c": "Å", "β": "degrees"}, "notes": ["The measured volume is a single paper's, mostly at room temperature, and other papers' can differ from it by 1 or 2%.", "A calculated cell leaves out zero-point and thermal expansion, unless its method names them.", "The starting structure is a measured one from the Crystallography Open Database, with 40 atoms in the primitive cell.", "Each ground state has the lowest of a few collinear magnetic orders, which needn't be the real crystal's.", "The measured cell has been carried to the calculated one's setting, which needn't be its paper's.", "A method without structure_from relaxed the crystal itself. Its time sums all of its runs on this crystal, with any search of magnetic orders. A method with structure_from starts from that ground state, whose runs its time leaves out, and so does one with relaxed_again_from, which then relaxes the crystal by its own method. Runs on elements and free atoms, which many crystals share, are mostly left out too. Machines differ, so like runs' times can differ severalfold. K-points are counted before symmetry."], "notes_on_several_methods": [{"methods": ["LDA", "AM05", "PBEsol"], "note": "The ground state's runs didn't search the filling of the open d or f shell, so a state of lower energy, perhaps with a gap, may have been missed."}], "measured": [{"quantity": "volume", "value": 25.52, "conditions": "at an unlisted temperature", "source": "Aitken et al., Inorganic Chemistry, 2001; COD 4317421"}, {"quantity": "a", "value": 12.142, "conditions": "at an unlisted temperature", "source": "Aitken et al., Inorganic Chemistry, 2001; COD 4317421"}, {"quantity": "b", "value": 7.698, "conditions": "at an unlisted temperature", "source": "Aitken et al., Inorganic Chemistry, 2001; COD 4317421"}, {"quantity": "c", "value": 11.74, "conditions": "at an unlisted temperature", "source": "Aitken et al., Inorganic Chemistry, 2001; COD 4317421"}, {"quantity": "β", "value": 111.55, "conditions": "at an unlisted temperature", "source": "Aitken et al., Inorganic Chemistry, 2001; COD 4317421"}], "calculated": {"the local density approximation": [{"method": "LDA", "program": "our DFT code", "values": {"volume": 23.61, "a": 11.808, "b": 7.545, "c": 11.41, "β": 111.72}, "minus_measured": {"volume": -1.91, "a": -0.334, "b": -0.153, "c": -0.33, "β": 0.17}, "volume_above_measured_percent": -7.5, "magnetic_order": "ferromagnetic, undecided", "vCPU_hours": 119, "longest_run": "Our DFT code, LDA single point (80 atoms, 24 k-points, spin-polarised, light settings): 35 min on 32 vCPUs (AMD EPYC)"}], "GGAs": [{"method": "AM05", "program": "VASP 6.6.1", "values": {"volume": 25.57, "a": 12.336, "b": 7.732, "c": 11.625, "β": 112.72}, "minus_measured": {"volume": 0.05, "a": 0.194, "b": 0.034, "c": -0.115, "β": 1.17}, "volume_above_measured_percent": 0.2, "magnetic_order": "ferromagnetic, undecided"}, {"method": "BLYP", "program": "our DFT code", "values": {"volume": 29.03, "a": 13.042, "b": 7.977, "c": 12.163, "β": 113.42}, "minus_measured": {"volume": 3.51, "a": 0.9, "b": 0.279, "c": 0.423, "β": 1.87}, "volume_above_measured_percent": 13.8, "magnetic_order": "ferromagnetic, undecided", "vCPU_hours": 70, "longest_run": "Our DFT code, BLYP relaxation (40 atoms, 24 k-points, spin-polarised, 11 steps): 22 min on 16 vCPUs (Intel Xeon)"}, {"method": "PBE", "program": "VASP 6.6.1", "values": {"volume": 26.63, "a": 12.488, "b": 7.819, "c": 11.812, "β": 112.58}, "minus_measured": {"volume": 1.11, "a": 0.346, "b": 0.121, "c": 0.072, "β": 1.03}, "volume_above_measured_percent": 4.3, "magnetic_order": "ferromagnetic, undecided"}, {"method": "PBE", "program": "our DFT code", "values": {"volume": 26.65, "a": 12.527, "b": 7.823, "c": 11.808, "β": 112.89}, "minus_measured": {"volume": 1.13, "a": 0.385, "b": 0.125, "c": 0.068, "β": 1.34}, "volume_above_measured_percent": 4.4, "magnetic_order": "ferrimagnetic, undecided", "vCPU_hours": 199, "longest_run": "Our DFT code, PBE single point with band energies (40 atoms, 48 k-points, bands at 51 k-points, spin-polarised): 43 min on 16 vCPUs (AMD EPYC)", "notes_on_the_results": {"notes": ["Its ground state is ferrimagnetic by opposed spins, unequal in size or number, on sites that are all alike in the starting structure."]}}, {"method": "PBEsol", "program": "our DFT code", "values": {"volume": 24.74, "a": 12.044, "b": 7.657, "c": 11.557, "β": 111.79}, "minus_measured": {"volume": -0.78, "a": -0.098, "b": -0.041, "c": -0.183, "β": 0.24}, "volume_above_measured_percent": -3.0, "magnetic_order": "ferromagnetic, undecided", "vCPU_hours": 463, "longest_run": "Our DFT code, PBEsol single point (80 atoms, 60 k-points, spin-polarised): 2.1 h on 32 vCPUs (Intel Xeon)"}, {"method": "PBEsol", "program": "VASP 6.6.1", "values": {"volume": 25.04, "a": 12.133, "b": 7.687, "c": 11.587, "β": 112.02}, "minus_measured": {"volume": -0.48, "a": -0.009, "b": -0.011, "c": -0.153, "β": 0.47}, "volume_above_measured_percent": -1.8, "magnetic_order": "ferromagnetic, undecided"}, {"method": "revPBE", "program": "our DFT code", "values": {"volume": 28.24, "a": 12.983, "b": 7.932, "c": 11.985, "β": 113.76}, "minus_measured": {"volume": 2.72, "a": 0.841, "b": 0.234, "c": 0.245, "β": 2.21}, "volume_above_measured_percent": 10.7, "magnetic_order": "ferromagnetic, undecided", "vCPU_hours": 218, "longest_run": "Our DFT code, revPBE relaxation (40 atoms, 24 k-points, spin-polarised, 11 steps): 58 min on 16 vCPUs (AMD EPYC)"}, {"method": "RPBE", "program": "our DFT code", "values": {"volume": 28.64, "a": 13.063, "b": 7.962, "c": 12.044, "β": 113.85}, "minus_measured": {"volume": 3.12, "a": 0.921, "b": 0.264, "c": 0.304, "β": 2.3}, "volume_above_measured_percent": 12.2, "magnetic_order": "ferromagnetic, undecided", "vCPU_hours": 196, "longest_run": "Our DFT code, RPBE single point (80 atoms, 6 k-points, spin-polarised, light settings): 43 min on 16 vCPUs (Intel Xeon)"}], "GGAs with dispersion forces": [{"method": "BEEF-vdW", "program": "VASP 6.6.1", "values": {"volume": 26.85, "a": 12.502, "b": 7.814, "c": 11.897, "β": 112.46}, "minus_measured": {"volume": 1.33, "a": 0.36, "b": 0.116, "c": 0.157, "β": 0.91}, "volume_above_measured_percent": 5.2, "magnetic_order": "ferromagnetic, undecided"}, {"method": "optB86b-vdW", "program": "VASP 6.6.1", "values": {"volume": 25.19, "a": 12.103, "b": 7.683, "c": 11.663, "β": 111.72}, "minus_measured": {"volume": -0.33, "a": -0.039, "b": -0.015, "c": -0.077, "β": 0.17}, "volume_above_measured_percent": -1.3, "magnetic_order": "ferromagnetic, undecided"}, {"method": "optB88-vdW", "program": "VASP 6.6.1", "values": {"volume": 25.7, "a": 12.2, "b": 7.719, "c": 11.749, "β": 111.72}, "minus_measured": {"volume": 0.18, "a": 0.058, "b": 0.021, "c": 0.009, "β": 0.17}, "volume_above_measured_percent": 0.7, "magnetic_order": "ferromagnetic, undecided"}, {"method": "PBE+D3", "program": "our DFT code", "values": {"volume": 24.48, "a": 11.966, "b": 7.608, "c": 11.57, "β": 111.64}, "minus_measured": {"volume": -1.04, "a": -0.176, "b": -0.09, "c": -0.17, "β": 0.09}, "volume_above_measured_percent": -4.1, "magnetic_order": "ferromagnetic, undecided", "vCPU_hours": 185, "longest_run": "Our DFT code, PBE+D3 relaxation (40 atoms, 24 k-points, spin-polarised, 8 steps): 59 min on 16 vCPUs (AMD EPYC)"}, {"method": "rev-vdW-DF2", "program": "VASP 6.6.1", "values": {"volume": 25.26, "a": 12.126, "b": 7.686, "c": 11.674, "β": 111.78}, "minus_measured": {"volume": -0.26, "a": -0.016, "b": -0.012, "c": -0.066, "β": 0.23}, "volume_above_measured_percent": -1.0, "magnetic_order": "ferromagnetic, undecided"}, {"method": "revPBE+D3", "program": "our DFT code", "values": {"volume": 23.81, "a": 11.835, "b": 7.529, "c": 11.489, "β": 111.47}, "minus_measured": {"volume": -1.71, "a": -0.307, "b": -0.169, "c": -0.251, "β": -0.08}, "volume_above_measured_percent": -6.7, "magnetic_order": "ferromagnetic, undecided", "vCPU_hours": 324, "longest_run": "Our DFT code, revPBE+D3 single point (80 atoms, 24 k-points, spin-polarised): 1.9 h on 32 vCPUs (Intel Xeon)"}, {"method": "rVV10", "program": "VASP 6.6.1", "values": {"volume": 26.07, "a": 12.25, "b": 7.724, "c": 11.823, "β": 111.24}, "minus_measured": {"volume": 0.55, "a": 0.108, "b": 0.026, "c": 0.083, "β": -0.31}, "volume_above_measured_percent": 2.2, "magnetic_order": "antiferromagnetic"}, {"method": "vdW-DF-cx", "program": "VASP 6.6.1", "values": {"volume": 24.84, "a": 12.029, "b": 7.655, "c": 11.602, "β": 111.57}, "minus_measured": {"volume": -0.68, "a": -0.113, "b": -0.043, "c": -0.138, "β": 0.02}, "volume_above_measured_percent": -2.7, "magnetic_order": "ferromagnetic, undecided"}, {"method": "vdW-DF3-opt2", "program": "VASP 6.6.1", "values": {"volume": 25.0, "a": 12.08, "b": 7.656, "c": 11.648, "β": 111.86}, "minus_measured": {"volume": -0.52, "a": -0.062, "b": -0.042, "c": -0.092, "β": 0.31}, "volume_above_measured_percent": -2.0, "magnetic_order": "ferromagnetic, undecided"}], "meta-GGAs": [{"method": "MS2", "program": "VASP 6.6.1", "values": {"volume": 25.82, "a": 12.386, "b": 7.717, "c": 11.752, "β": 113.16}, "minus_measured": {"volume": 0.3, "a": 0.244, "b": 0.019, "c": 0.012, "β": 1.61}, "volume_above_measured_percent": 1.2, "magnetic_order": "ferromagnetic, undecided"}, {"method": "revTPSS", "program": "VASP 6.6.1", "values": {"volume": 25.69, "a": 12.242, "b": 7.75, "c": 11.701, "β": 112.25}, "minus_measured": {"volume": 0.17, "a": 0.1, "b": 0.052, "c": -0.039, "β": 0.7}, "volume_above_measured_percent": 0.7, "magnetic_order": "ferromagnetic, undecided"}, {"method": "r²SCAN", "program": "our DFT code", "values": {"volume": 26.04, "a": 12.307, "b": 7.752, "c": 11.791, "β": 112.16}, "minus_measured": {"volume": 0.52, "a": 0.165, "b": 0.054, "c": 0.051, "β": 0.61}, "volume_above_measured_percent": 2.1, "magnetic_order": "ferromagnetic, undecided", "vCPU_hours": 64, "longest_run": "Our DFT code, r²SCAN single point (80 atoms, 30 k-points, spin-polarised): 48 min on 16 vCPUs (AMD EPYC)"}, {"method": "r²SCAN", "program": "VASP 6.6.1", "values": {"volume": 25.99, "a": 12.266, "b": 7.757, "c": 11.759, "β": 111.67}, "minus_measured": {"volume": 0.47, "a": 0.124, "b": 0.059, "c": 0.019, "β": 0.12}, "volume_above_measured_percent": 1.9, "magnetic_order": "ferromagnetic, undecided"}, {"method": "r²SCAN+D3", "program": "our DFT code", "values": {"volume": 25.12, "a": 12.086, "b": 7.673, "c": 11.67, "β": 111.79}, "minus_measured": {"volume": -0.4, "a": -0.056, "b": -0.025, "c": -0.07, "β": 0.24}, "volume_above_measured_percent": -1.5, "magnetic_order": "ferromagnetic, undecided", "vCPU_hours": 115, "longest_run": "Our DFT code, r²SCAN+D3 single point (160 atoms, 6 k-points, spin-polarised, light settings): 68 min on 32 vCPUs (AMD EPYC)"}, {"method": "r²SCAN+D4", "program": "our DFT code", "values": {"volume": 25.42, "a": 12.155, "b": 7.699, "c": 11.71, "β": 111.87}, "minus_measured": {"volume": -0.1, "a": 0.013, "b": 0.001, "c": -0.03, "β": 0.32}, "volume_above_measured_percent": -0.4, "magnetic_order": "ferromagnetic, undecided", "vCPU_hours": 94, "longest_run": "Our DFT code, r²SCAN+D4 single point with band energies, with its SCF unconverged (40 atoms, 48 k-points, bands at 27 k-points, spin-polarised): 33 min on 16 vCPUs (Intel Xeon)"}, {"method": "r²SCAN+rVV10", "program": "our DFT code", "values": {"volume": 25.24, "a": 12.112, "b": 7.681, "c": 11.686, "β": 111.77}, "minus_measured": {"volume": -0.28, "a": -0.03, "b": -0.017, "c": -0.054, "β": 0.22}, "volume_above_measured_percent": -1.1, "magnetic_order": "ferromagnetic, undecided", "vCPU_hours": 72, "longest_run": "Our DFT code, r²SCAN+rVV10 single point, with its SCF unconverged (80 atoms, 8 k-points, spin-polarised, light settings): 22 min on 16 vCPUs (Intel Xeon)"}, {"method": "SCAN", "program": "VASP 6.6.1", "values": {"volume": 25.74, "a": 12.24, "b": 7.702, "c": 11.776, "β": 111.94}, "minus_measured": {"volume": 0.22, "a": 0.098, "b": 0.004, "c": 0.036, "β": 0.39}, "volume_above_measured_percent": 0.9, "magnetic_order": "antiferromagnetic, undecided"}], "hybrid functionals": [{"method": "HSE06", "program": "our DFT code", "values": {"volume": 26.54, "a": 12.664, "b": 7.794, "c": 11.779, "β": 114.08}, "minus_measured": {"volume": 1.02, "a": 0.522, "b": 0.096, "c": 0.039, "β": 2.53}, "volume_above_measured_percent": 4.0, "magnetic_order": "ferromagnetic", "vCPU_hours": 244, "longest_run": "Our DFT code, HSE06 relaxation (40 atoms, 2 k-points, spin-polarised, 10 steps): 5.2 h on 16 vCPUs (AMD EPYC)"}, {"method": "HSE06+D3", "program": "our DFT code", "values": {"volume": 24.07, "a": 11.947, "b": 7.566, "c": 11.487, "β": 112}, "minus_measured": {"volume": -1.45, "a": -0.195, "b": -0.132, "c": -0.253, "β": 0.45}, "volume_above_measured_percent": -5.7, "magnetic_order": "ferromagnetic", "vCPU_hours": 264, "longest_run": "Our DFT code, HSE06+D3 relaxation (40 atoms, 2 k-points, spin-polarised, 7 steps): 4.1 h on 16 vCPUs (Intel Xeon)"}, {"method": "PBE0", "program": "our DFT code", "values": {"volume": 26.47, "a": 12.636, "b": 7.79, "c": 11.775, "β": 113.99}, "minus_measured": {"volume": 0.95, "a": 0.494, "b": 0.092, "c": 0.035, "β": 2.44}, "volume_above_measured_percent": 3.8, "magnetic_order": "ferromagnetic", "vCPU_hours": 337, "longest_run": "Our DFT code, PBE0 relaxation (40 atoms, 2 k-points, spin-polarised, 10 steps): 5.4 h on 16 vCPUs (AMD EPYC)"}, {"method": "r²SCAN0", "program": "our DFT code", "values": {"volume": 26.08, "a": 12.414, "b": 7.75, "c": 11.764, "β": 112.81}, "minus_measured": {"volume": 0.56, "a": 0.272, "b": 0.052, "c": 0.024, "β": 1.26}, "volume_above_measured_percent": 2.2, "magnetic_order": "ferromagnetic", "vCPU_hours": 309, "longest_run": "Our DFT code, r²SCAN0 relaxation (40 atoms, 2 k-points, spin-polarised, 8 steps): 6.9 h on 16 vCPUs (Intel Xeon)"}, {"method": "r²SCANh", "program": "our DFT code", "values": {"volume": 26.17, "a": 12.43, "b": 7.761, "c": 11.774, "β": 112.83}, "minus_measured": {"volume": 0.65, "a": 0.288, "b": 0.063, "c": 0.034, "β": 1.28}, "volume_above_measured_percent": 2.6, "magnetic_order": "ferromagnetic", "vCPU_hours": 178, "longest_run": "Our DFT code, r²SCANh relaxation (40 atoms, 2 k-points, spin-polarised, 8 steps): 3.0 h on 16 vCPUs (AMD EPYC)"}]}, "without_a_value": [{"methods": ["HSEsol in our DFT code", "B3LYP in our DFT code"], "why": "It gave no result. It was stopped before it finished."}, {"methods": ["vdW-DF2 in VASP", "LAK in VASP"], "why": "It gave no result. The electrons settled in another state when the bands were calculated."}, {"methods": ["r²SCAN in ABINIT"], "why": "Our set-up doesn't run it."}, {"methods": ["r²SCAN-L in VASP", "OFR2 in VASP"], "why": "It gave no result. The electrons did not reach self-consistency."}]}